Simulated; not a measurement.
{"formula": "FeGe", "space_group": "P2_13", "property": "stiffness", "units": {"bulk modulus": "GPa"}, "notes": ["Crystals usually soften as they warm, so a modulus that is measured at room temperature tends to lie below the true one at 0 K.", "The starting structure is a measured one from the Crystallography Open Database, with 8 atoms in the primitive cell.", "Each ground state has the lowest of a few collinear magnetic orders, which needn't be the real crystal's.", "A method without structure_from relaxed the crystal itself. Its time sums all of its runs on this crystal, with any search of magnetic orders. A method with structure_from starts from that ground state, whose runs its time leaves out, and so does one with relaxed_again_from, which then relaxes the crystal by its own method. Runs on elements and free atoms, which many crystals share, are mostly left out too. Machines differ, so like runs' times can differ severalfold. K-points are counted before symmetry."], "measured": [{"quantity": "bulk modulus", "value": 130, "conditions": "at 295 K, by x-ray diffraction under pressure, on a powder", "source": "Wilhelm et al., arXiv:cond-mat/0703031, 2007"}, {"quantity": "slope of the bulk modulus with pressure", "value": 4.7, "conditions": "at 295 K, by x-ray diffraction under pressure, on a powder", "source": "Wilhelm et al., arXiv:cond-mat/0703031, 2007"}], "calculated": {"hybrid functionals": [{"method": "HSEsol", "program": "dft", "structure_from": "HSEsol", "calculation": "small strains in a hybrid", "magnetic_order_of_its_ground_state": "antiferromagnetic, undecided", "notes": ["Those differ slightly, which adds to the error of any difference between the runs, and can by itself fail a check."], "values": {"bulk modulus": 106}, "minus_measured": {"bulk modulus": -24}, "vCPU_hours": 81, "longest_run": "r²SCAN relaxation in a fixed cell for the elastic constants (8 atoms, 2,940 k-points, spin-polarised, 6 steps): 49 min on 16 vCPUs (AMD EPYC)", "notes_on_the_results": {"notes": ["Its relaxed structure has space group P2_12_12_1.", "The DFT code strained the relaxed crystal in HSEsol. Its largest moment is 2.77 μB. Its stresses are corrected for a coarse k-mesh by runs of r²SCAN.", "With 125 k-points on the coarse mesh in place of 54, the bulk and shear moduli are 109 and 59.9 GPa, and single strains' stiffnesses move by up to 11%."]}}, {"method": "r²SCANh", "program": "dft", "structure_from": "r²SCANh", "calculation": "small strains in a hybrid", "magnetic_order_of_its_ground_state": "antiferromagnetic, undecided", "notes": ["With unscreened exchange a metal's shear constants may be further off.", "Those differ slightly, which adds to the error of any difference between the runs, and can by itself fail a check."], "values": {"bulk modulus": 104}, "minus_measured": {"bulk modulus": -26}, "vCPU_hours": 79, "longest_run": "r²SCAN relaxation in a fixed cell for the elastic constants (8 atoms, 2,940 k-points, spin-polarised, 5 steps): 48 min on 16 vCPUs (Intel Xeon)", "notes_on_the_results": {"notes": ["Its relaxed structure has space group P2_12_12_1.", "The DFT code strained the relaxed crystal in r²SCANh. Its largest moment is 2.72 μB. Its stresses are corrected for a coarse k-mesh by runs of r²SCAN.", "With 125 k-points on the coarse mesh in place of 54, the bulk and shear moduli are 106 and 59.6 GPa, and single strains' stiffnesses move by up to 9%."]}}]}, "without_a_value": [{"methods": ["small strains in HSE06, on HSE06"], "why": "It ran, and gave no value of this that we count. Its report says: There are no reliable elastic constants in HSE06. A strained cell lies 1.6 meV per atom higher than it would if its stress were linear in the strain, so the stresses give no reliable elastic constants. That can happen where a strain lets an open shell's orbitals or spins settle into another state, or where the crystal is near an instability."}, {"methods": ["small strains in HSE06, on HSE06+D3"], "why": "It ran, and gave no value of this that we count. Its report says: There are no reliable elastic constants in HSE06+D3. By its stresses some strain costs next to nothing, or lowers the energy. That shows little in a magnet with next to no gap, since in our tests this calculation made 3 of 14 such crystals seem unstable, bcc Fe and fcc Ni among them."}, {"methods": ["small strains in a hybrid, on PBE0"], "why": "It ran, and gave no value of this that we count. Its report says: There are no reliable elastic constants in PBE0. A strained cell lies 1.0 meV per atom higher than it would if its stress were linear in the strain, so the stresses give no reliable elastic constants. That can happen where a strain lets an open shell's orbitals or spins settle into another state, or where the crystal is near an instability."}, {"methods": ["small strains in a hybrid, on B3LYP"], "why": "It ran, and gave no value of this that we count. Its report says: There are no reliable elastic constants in B3LYP. A strained cell lies 0.9 meV per atom higher than it would if its stress were linear in the strain, so the stresses give no reliable elastic constants. That can happen where a strain lets an open shell's orbitals or spins settle into another state, or where the crystal is near an instability."}, {"methods": ["small strains in a hybrid, on r²SCAN0"], "why": "It ran, and gave no value of this that we count. Its report says: There are no reliable elastic constants in r²SCAN0. A strained cell lies 4.4 meV per atom lower than it would if its stress were linear in the strain, so the stresses give no reliable elastic constants. That can happen where a strain lets an open shell's orbitals or spins settle into another state, or where the crystal is near an instability."}]}